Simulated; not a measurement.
{"formula": "CrPt3", "space_group": "Pm-3m", "property": "cell", "units": {"volume": "Å³ per atom", "a": "Å"}, "notes": ["The measured volume is a single paper's, mostly at room temperature, and other papers' can differ from it by 1 or 2%.", "A calculated cell leaves out zero-point and thermal expansion, unless its method names them.", "The starting structure is a measured one from the Crystallography Open Database, with 4 atoms in the primitive cell.", "Each ground state has the lowest of a few collinear magnetic orders, which needn't be the real crystal's.", "A method without structure_from relaxed the crystal itself. Its time sums all of its runs on this crystal, with any search of magnetic orders. A method with structure_from starts from that ground state, whose runs its time leaves out, and so does one with relaxed_again_from, which then relaxes the crystal by its own method. Runs on elements and free atoms, which many crystals share, are mostly left out too. Machines differ, so like runs' times can differ severalfold. K-points are counted before symmetry."], "measured": [{"quantity": "volume", "value": 14.52, "conditions": "at an unlisted temperature", "source": "Bronger and Klemm, Zeitschrift für anorganische und allgemeine Chemie 319, 58, 1962; COD 1524103"}, {"quantity": "a", "value": 3.873, "conditions": "at an unlisted temperature", "source": "Bronger and Klemm, Zeitschrift für anorganische und allgemeine Chemie 319, 58, 1962; COD 1524103"}], "calculated": {"learned potentials": [{"method": "MACE-MPA-0 (a learned potential that was trained on PBE), at its own relaxed structure and not DFT's", "program": "UPET 0.3.1; MACE 0.3.16; ASE 3.30", "calculation": "a look by learned potentials", "values": {"volume": 15.08}, "minus_measured": {"volume": 0.56}, "vCPU_hours": 0.24, "longest_run": "The learned potentials MACE-MPA-0, PET-MAD, PET-OMat and PET-OMATPES, relaxation in each (1 atom): 28 s on 4 vCPUs (AMD EPYC)", "time_is_shared_with": ["PET-OMATPES", "PET-OMat"]}, {"method": "PET-OMat (a learned potential that was trained on PBE), at its own relaxed structure and not DFT's", "program": "UPET 0.3.1; MACE 0.3.16; ASE 3.30", "calculation": "a look by learned potentials", "values": {"volume": 14.95}, "minus_measured": {"volume": 0.43}, "vCPU_hours": 0.24, "longest_run": "The learned potentials MACE-MPA-0, PET-MAD, PET-OMat and PET-OMATPES, relaxation in each (1 atom): 28 s on 4 vCPUs (AMD EPYC)", "time_is_shared_with": ["PET-OMATPES", "MACE-MPA-0"]}, {"method": "PET-OMATPES (a learned potential that was trained on r²SCAN), at its own relaxed structure and not DFT's", "program": "UPET 0.3.1; MACE 0.3.16; ASE 3.30", "calculation": "a look by learned potentials", "values": {"volume": 14.79}, "minus_measured": {"volume": 0.27}, "vCPU_hours": 0.24, "longest_run": "The learned potentials MACE-MPA-0, PET-MAD, PET-OMat and PET-OMATPES, relaxation in each (1 atom): 28 s on 4 vCPUs (AMD EPYC)", "time_is_shared_with": ["PET-OMat", "MACE-MPA-0"]}], "the local density approximation": [{"method": "LDA", "program": "our DFT code", "values": {"volume": 14.08, "a": 3.833}, "minus_measured": {"volume": -0.44, "a": -0.04}, "volume_above_measured_percent": -3.1, "magnetic_order": "ferromagnetic", "vCPU_hours": 0.44, "longest_run": "Our DFT code, LDA single point (16 atoms, 392 k-points, spin-polarised): 40 s on 4 vCPUs (Intel Xeon)"}], "GGAs": [{"method": "AM05", "program": "VASP 6.6.1", "values": {"volume": 14.31, "a": 3.854}, "minus_measured": {"volume": -0.21, "a": -0.019}, "volume_above_measured_percent": -1.5, "magnetic_order": "ferromagnetic"}, {"method": "BLYP", "program": "our DFT code", "values": {"volume": 15.87, "a": 3.989}, "minus_measured": {"volume": 1.35, "a": 0.116}, "volume_above_measured_percent": 9.2, "magnetic_order": "ferromagnetic", "vCPU_hours": 0.81, "longest_run": "Our DFT code, BLYP relaxation (8 atoms, 7×7×7 k-mesh, spin-polarised, 4 steps): 43 s on 16 vCPUs (AMD EPYC)"}, {"method": "PBE", "program": "VASP 6.6.1", "values": {"volume": 15.0, "a": 3.915}, "minus_measured": {"volume": 0.48, "a": 0.042}, "volume_above_measured_percent": 3.3, "magnetic_order": "ferromagnetic"}, {"method": "PBE", "program": "our DFT code", "values": {"volume": 14.99, "a": 3.914}, "minus_measured": {"volume": 0.47, "a": 0.041}, "volume_above_measured_percent": 3.2, "magnetic_order": "ferromagnetic", "vCPU_hours": 0.62, "longest_run": "Our DFT code, PBE relaxation (4 atoms, 3,456 k-points, spin-polarised, 4 steps): 44 s on 4 vCPUs (Intel Xeon)"}, {"method": "PBEsol", "program": "our DFT code", "values": {"volume": 14.4, "a": 3.862}, "minus_measured": {"volume": -0.12, "a": -0.011}, "volume_above_measured_percent": -0.9, "magnetic_order": "ferromagnetic", "vCPU_hours": 0.52, "longest_run": "Our DFT code, PBEsol single point (16 atoms, 392 k-points, spin-polarised): 1.8 min on 4 vCPUs (Intel Xeon)"}, {"method": "PBEsol", "program": "VASP 6.6.1", "values": {"volume": 14.4, "a": 3.862}, "minus_measured": {"volume": -0.12, "a": -0.011}, "volume_above_measured_percent": -0.8, "magnetic_order": "ferromagnetic"}, {"method": "revPBE", "program": "our DFT code", "values": {"volume": 15.21, "a": 3.933}, "minus_measured": {"volume": 0.69, "a": 0.06}, "volume_above_measured_percent": 4.7, "magnetic_order": "ferromagnetic", "vCPU_hours": 0.78, "longest_run": "Our DFT code, revPBE relaxation (8 atoms, 7×7×7 k-mesh, spin-polarised, 4 steps): 72 s on 16 vCPUs (Intel Xeon)"}, {"method": "RPBE", "program": "our DFT code", "values": {"volume": 15.3, "a": 3.941}, "minus_measured": {"volume": 0.78, "a": 0.068}, "volume_above_measured_percent": 5.3, "magnetic_order": "ferromagnetic", "vCPU_hours": 0.81, "longest_run": "Our DFT code, RPBE single point (16 atoms, 864 k-points, spin-polarised): 36 s on 16 vCPUs (Intel Xeon)"}], "GGAs with dispersion forces": [{"method": "BEEF-vdW", "program": "VASP 6.6.1", "values": {"volume": 15.46, "a": 3.954}, "minus_measured": {"volume": 0.94, "a": 0.081}, "volume_above_measured_percent": 6.4, "magnetic_order": "antiferromagnetic"}, {"method": "optB86b-vdW", "program": "VASP 6.6.1", "values": {"volume": 14.72, "a": 3.891}, "minus_measured": {"volume": 0.2, "a": 0.018}, "volume_above_measured_percent": 1.4, "magnetic_order": "ferromagnetic"}, {"method": "optB88-vdW", "program": "VASP 6.6.1", "values": {"volume": 15.05, "a": 3.919}, "minus_measured": {"volume": 0.53, "a": 0.046}, "volume_above_measured_percent": 3.6, "magnetic_order": "ferromagnetic"}, {"method": "PBE+D3", "program": "our DFT code", "values": {"volume": 14.52, "a": 3.873}, "minus_measured": {"volume": 0.0, "a": 0.0}, "volume_above_measured_percent": 0.0, "magnetic_order": "ferromagnetic", "vCPU_hours": 0.74, "longest_run": "Our DFT code, PBE+D3 single point (16 atoms, 864 k-points, spin-polarised): 46 s on 16 vCPUs (AMD EPYC)"}, {"method": "rev-vdW-DF2", "program": "VASP 6.6.1", "values": {"volume": 14.75, "a": 3.893}, "minus_measured": {"volume": 0.23, "a": 0.02}, "volume_above_measured_percent": 1.6, "magnetic_order": "ferromagnetic"}, {"method": "revPBE+D3", "program": "our DFT code", "values": {"volume": 14.3, "a": 3.853}, "minus_measured": {"volume": -0.22, "a": -0.02}, "volume_above_measured_percent": -1.5, "magnetic_order": "ferromagnetic", "vCPU_hours": 0.65, "longest_run": "Our DFT code, revPBE+D3 single point (16 atoms, 864 k-points, spin-polarised): 46 s on 16 vCPUs (Intel Xeon)"}, {"method": "rVV10", "program": "VASP 6.6.1", "values": {"volume": 15.46, "a": 3.954}, "minus_measured": {"volume": 0.94, "a": 0.081}, "volume_above_measured_percent": 6.4, "magnetic_order": "ferromagnetic"}, {"method": "vdW-DF-cx", "program": "VASP 6.6.1", "values": {"volume": 14.52, "a": 3.873}, "minus_measured": {"volume": 0.0, "a": 0.0}, "volume_above_measured_percent": 0.0, "magnetic_order": "ferromagnetic"}, {"method": "vdW-DF2", "program": "VASP 6.6.1", "values": {"volume": 16.67, "a": 4.055}, "minus_measured": {"volume": 2.15, "a": 0.182}, "volume_above_measured_percent": 14.8, "magnetic_order": "antiferromagnetic"}, {"method": "vdW-DF3-opt2", "program": "VASP 6.6.1", "values": {"volume": 14.71, "a": 3.889}, "minus_measured": {"volume": 0.19, "a": 0.016}, "volume_above_measured_percent": 1.3, "magnetic_order": "ferromagnetic"}], "meta-GGAs": [{"method": "LAK", "program": "VASP 6.6.1", "values": {"volume": 15.48, "a": 3.956}, "minus_measured": {"volume": 0.96, "a": 0.083}, "volume_above_measured_percent": 6.6, "magnetic_order": "antiferromagnetic"}, {"method": "MS2", "program": "VASP 6.6.1", "notes": ["In our tests on magnetic metals, MS2's runs in VASP on one structure settled in states up to 0.17 eV per atom apart."], "values": {"volume": 14.4, "a": 3.862}, "minus_measured": {"volume": -0.12, "a": -0.011}, "volume_above_measured_percent": -0.9, "magnetic_order": "ferromagnetic"}, {"method": "OFR2", "program": "VASP 6.6.1", "values": {"volume": 14.52, "a": 3.873}, "minus_measured": {"volume": 0.0, "a": 0.0}, "volume_above_measured_percent": 0.0, "magnetic_order": "ferromagnetic"}, {"method": "revTPSS", "program": "VASP 6.6.1", "values": {"volume": 14.43, "a": 3.865}, "minus_measured": {"volume": -0.09, "a": -0.008}, "volume_above_measured_percent": -0.6, "magnetic_order": "ferromagnetic"}, {"method": "r²SCAN", "program": "our DFT code", "values": {"volume": 14.82, "a": 3.9}, "minus_measured": {"volume": 0.3, "a": 0.027}, "volume_above_measured_percent": 2.1, "magnetic_order": "antiferromagnetic, undecided", "vCPU_hours": 1.4, "longest_run": "Our DFT code, r²SCAN single point with band energies (16 atoms, 864 k-points, bands at 111 k-points, spin-polarised): 75 s on 16 vCPUs (Intel Xeon)"}, {"method": "r²SCAN", "program": "VASP 6.6.1", "values": {"volume": 14.9, "a": 3.906}, "minus_measured": {"volume": 0.38, "a": 0.033}, "volume_above_measured_percent": 2.6, "magnetic_order": "antiferromagnetic"}, {"method": "r²SCAN", "program": "ABINIT 10.8.3", "values": {"volume": 15.0, "a": 3.915}, "minus_measured": {"volume": 0.48, "a": 0.042}, "volume_above_measured_percent": 3.3, "magnetic_order": "antiferromagnetic"}, {"method": "r²SCAN+D3", "program": "our DFT code", "values": {"volume": 14.57, "a": 3.877}, "minus_measured": {"volume": 0.05, "a": 0.004}, "volume_above_measured_percent": 0.3, "magnetic_order": "ferromagnetic, undecided", "vCPU_hours": 1.1, "longest_run": "Our DFT code, r²SCAN+D3 relaxation (8 atoms, 7×7×7 k-mesh, spin-polarised, 5 steps): 89 s on 16 vCPUs (Intel Xeon)"}, {"method": "r²SCAN+D4", "program": "our DFT code", "values": {"volume": 14.7, "a": 3.889}, "minus_measured": {"volume": 0.18, "a": 0.016}, "volume_above_measured_percent": 1.2, "magnetic_order": "antiferromagnetic, undecided", "vCPU_hours": 1.3, "longest_run": "Our DFT code, r²SCAN+D4 relaxation (8 atoms, 7×7×7 k-mesh, spin-polarised, 5 steps): 95 s on 16 vCPUs (Intel Xeon)"}, {"method": "r²SCAN+rVV10", "program": "our DFT code", "values": {"volume": 14.61, "a": 3.88}, "minus_measured": {"volume": 0.09, "a": 0.007}, "volume_above_measured_percent": 0.6, "magnetic_order": "ferromagnetic, undecided", "vCPU_hours": 1.1, "longest_run": "Our DFT code, r²SCAN+rVV10 relaxation (8 atoms, 7×7×7 k-mesh, spin-polarised, 5 steps): 57 s on 16 vCPUs (AMD EPYC)"}, {"method": "SCAN", "program": "VASP 6.6.1", "values": {"volume": 14.41, "a": 3.863}, "minus_measured": {"volume": -0.11, "a": -0.01}, "volume_above_measured_percent": -0.8, "magnetic_order": "ferromagnetic"}], "hybrid functionals": [{"method": "B3LYP", "program": "our DFT code", "values": {"volume": 15.72, "a": 3.977}, "minus_measured": {"volume": 1.2, "a": 0.104}, "volume_above_measured_percent": 8.3, "magnetic_order": "antiferromagnetic", "vCPU_hours": 39, "longest_run": "Our DFT code, B3LYP relaxation (16 atoms, 128 k-points, spin-polarised, 6 steps): 24 min on 32 vCPUs (AMD EPYC)"}, {"method": "HSE06", "program": "our DFT code", "values": {"volume": 14.91, "a": 3.907}, "minus_measured": {"volume": 0.39, "a": 0.034}, "volume_above_measured_percent": 2.7, "magnetic_order": "antiferromagnetic", "vCPU_hours": 43, "longest_run": "Our DFT code, HSE06 relaxation (16 atoms, 128 k-points, spin-polarised, 5 steps): 41 min on 32 vCPUs (Intel Xeon)"}, {"method": "HSE06+D3", "program": "our DFT code", "values": {"volume": 14.29, "a": 3.852}, "minus_measured": {"volume": -0.23, "a": -0.021}, "volume_above_measured_percent": -1.6, "magnetic_order": "antiferromagnetic, undecided", "vCPU_hours": 32, "longest_run": "Our DFT code, HSE06+D3 relaxation (16 atoms, 128 k-points, spin-polarised, 5 steps): 28 min on 32 vCPUs (AMD EPYC)"}, {"method": "HSEsol", "program": "our DFT code", "values": {"volume": 14.51, "a": 3.872}, "minus_measured": {"volume": -0.01, "a": -0.001}, "volume_above_measured_percent": -0.1, "magnetic_order": "antiferromagnetic, undecided", "vCPU_hours": 70, "longest_run": "Our DFT code, HSEsol relaxation (16 atoms, 128 k-points, spin-polarised, 5 steps): 95 min on 32 vCPUs (Intel Xeon)"}, {"method": "PBE0", "program": "our DFT code", "values": {"volume": 14.94, "a": 3.91}, "minus_measured": {"volume": 0.42, "a": 0.037}, "volume_above_measured_percent": 2.9, "magnetic_order": "antiferromagnetic", "vCPU_hours": 45, "longest_run": "Our DFT code, PBE0 relaxation (16 atoms, 128 k-points, spin-polarised, 5 steps): 38 min on 32 vCPUs (AMD EPYC)"}, {"method": "r²SCAN0", "program": "our DFT code", "values": {"volume": 14.84, "a": 3.901}, "minus_measured": {"volume": 0.32, "a": 0.028}, "volume_above_measured_percent": 2.2, "magnetic_order": "antiferromagnetic", "vCPU_hours": 52, "longest_run": "Our DFT code, r²SCAN0 relaxation (16 atoms, 128 k-points, spin-polarised, 5 steps): 60 min on 32 vCPUs (Intel Xeon)"}, {"method": "r²SCANh", "program": "our DFT code", "values": {"volume": 14.78, "a": 3.896}, "minus_measured": {"volume": 0.26, "a": 0.023}, "volume_above_measured_percent": 1.8, "magnetic_order": "antiferromagnetic, undecided", "vCPU_hours": 27, "longest_run": "Our DFT code, r²SCANh relaxation (16 atoms, 128 k-points, spin-polarised, 4 steps): 28 min on 32 vCPUs (Intel Xeon)"}]}, "without_a_value": [{"methods": ["PBE+U in our DFT code"], "why": "Our set-up doesn't run it: PBE+U's Hubbard U and elements' energies were fitted to oxides, and don't hold in an alloy."}, {"methods": ["r²SCAN-L in VASP"], "why": "It gave no result. It was stopped before it finished."}]}